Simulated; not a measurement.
{"formula": "Al", "space_group": "Fm-3m", "property": "sound and Debye temperature", "units": {"longitudinal speed of sound": "km/s", "transverse speed of sound": "km/s", "Debye temperature": "K"}, "notes": ["The starting structure is a measured one from the Crystallography Open Database, with 1 atom in the primitive cell.", "A method without structure_from relaxed the crystal itself. Its time sums all of its runs on this crystal, with any search of magnetic orders. A method with structure_from starts from that ground state, whose runs its time leaves out, and so does one with relaxed_again_from, which then relaxes the crystal by its own method. Runs on elements and free atoms, which many crystals share, are mostly left out too. Machines differ, so like runs' times can differ severalfold. K-points are counted before symmetry."], "caution": "Some of these results are doubtful; see the notes after them.", "measured": [{"quantity": "longitudinal speed of sound", "value": 6.42, "conditions": "at room temperature, on rolled metal", "source": "quoted by Wikipedia"}, {"quantity": "transverse speed of sound", "value": 3.12, "conditions": "by resonant ultrasound spectroscopy, on an annealed polycrystal", "source": "Espinoza et al., Materials, 2018"}, {"quantity": "Debye temperature", "value": 428, "conditions": "in the low-temperature limit", "source": "quoted by Chen and Sundman, Acta Materialia, 2001"}], "calculated": {"the local density approximation": [{"method": "LDA, from the elastic constants", "program": "our DFT code", "structure_from": "LDA", "calculation": "Christoffel's equation for sound", "values": {"longitudinal speed of sound": 6.77, "transverse speed of sound": 3.43, "Debye temperature": 456}, "minus_measured": {"longitudinal speed of sound": 0.35, "transverse speed of sound": 0.31, "Debye temperature": 28}, "vCPU_hours": 0.0089, "longest_run": "Our DFT code, LDA relaxation in a fixed cell for the elastic constants (1 atom, 29×29×29 k-mesh, 1 step): 4 s on 4 vCPUs (AMD EPYC)"}], "GGAs": [{"method": "AM05, from the elastic constants", "program": "VASP 6.6.1", "structure_from": "AM05", "calculation": "Christoffel's equation for sound", "values": {"longitudinal speed of sound": 7.01, "transverse speed of sound": 3.65, "Debye temperature": 480}, "minus_measured": {"longitudinal speed of sound": 0.59, "transverse speed of sound": 0.53, "Debye temperature": 52}}, {"method": "BLYP, from the elastic constants", "program": "our DFT code", "structure_from": "BLYP", "calculation": "Christoffel's equation for sound", "values": {"longitudinal speed of sound": 5.24, "transverse speed of sound": 2.16, "Debye temperature": 281}, "minus_measured": {"longitudinal speed of sound": -1.18, "transverse speed of sound": -0.96, "Debye temperature": -147}, "vCPU_hours": 0.0089, "longest_run": "Our DFT code, BLYP relaxation in a fixed cell for the elastic constants (1 atom, 28×28×28 k-mesh, 1 step): 4 s on 4 vCPUs (AMD EPYC)"}, {"method": "PBE, from the elastic constants", "program": "our DFT code", "structure_from": "PBE", "calculation": "Christoffel's equation for sound", "values": {"longitudinal speed of sound": 6.6, "transverse speed of sound": 3.32, "Debye temperature": 435}, "minus_measured": {"longitudinal speed of sound": 0.18, "transverse speed of sound": 0.2, "Debye temperature": 7}, "vCPU_hours": 0.03, "longest_run": "Our DFT code, PBE relaxation in a fixed cell for the elastic constants (1 atom, 29×29×29 k-mesh, 1 step): 14 s on 4 vCPUs (AMD EPYC)"}, {"method": "PBEsol, from the elastic constants", "program": "our DFT code", "structure_from": "PBEsol", "calculation": "Christoffel's equation for sound", "values": {"longitudinal speed of sound": 6.78, "transverse speed of sound": 3.46, "Debye temperature": 456}, "minus_measured": {"longitudinal speed of sound": 0.36, "transverse speed of sound": 0.34, "Debye temperature": 28}, "vCPU_hours": 0.011, "longest_run": "Our DFT code, PBEsol relaxation in a fixed cell for the elastic constants (1 atom, 29×29×29 k-mesh, 1 step): 5 s on 4 vCPUs (AMD EPYC)"}, {"method": "revPBE, from the elastic constants", "program": "our DFT code", "structure_from": "revPBE", "calculation": "Christoffel's equation for sound", "values": {"longitudinal speed of sound": 6.57, "transverse speed of sound": 3.31, "Debye temperature": 432}, "minus_measured": {"longitudinal speed of sound": 0.15, "transverse speed of sound": 0.19, "Debye temperature": 4}, "vCPU_hours": 0.0089, "longest_run": "Our DFT code, revPBE relaxation in a fixed cell for the elastic constants (1 atom, 28×28×28 k-mesh, 1 step): 4 s on 4 vCPUs (AMD EPYC)"}, {"method": "RPBE, from the elastic constants", "program": "our DFT code", "structure_from": "RPBE", "calculation": "Christoffel's equation for sound", "values": {"longitudinal speed of sound": 6.56, "transverse speed of sound": 3.3, "Debye temperature": 430}, "minus_measured": {"longitudinal speed of sound": 0.14, "transverse speed of sound": 0.18, "Debye temperature": 2}, "vCPU_hours": 0.0089, "longest_run": "Our DFT code, RPBE relaxation in a fixed cell for the elastic constants (1 atom, 28×28×28 k-mesh, 1 step): 4 s on 4 vCPUs (AMD EPYC)"}], "GGAs with dispersion forces": [{"method": "BEEF-vdW, from the elastic constants", "program": "VASP 6.6.1", "structure_from": "BEEF-vdW", "calculation": "Christoffel's equation for sound", "values": {"longitudinal speed of sound": 6.83, "transverse speed of sound": 3.51, "Debye temperature": 461}, "minus_measured": {"longitudinal speed of sound": 0.41, "transverse speed of sound": 0.39, "Debye temperature": 33}}, {"method": "optB86b-vdW, from the elastic constants", "program": "VASP 6.6.1", "structure_from": "optB86b-vdW", "calculation": "Christoffel's equation for sound", "values": {"longitudinal speed of sound": 6.54, "transverse speed of sound": 3.27, "Debye temperature": 429}, "minus_measured": {"longitudinal speed of sound": 0.12, "transverse speed of sound": 0.15, "Debye temperature": 1}}, {"method": "optB88-vdW, from the elastic constants", "program": "VASP 6.6.1", "structure_from": "optB88-vdW", "calculation": "Christoffel's equation for sound", "values": {"longitudinal speed of sound": 6.09, "transverse speed of sound": 2.89, "Debye temperature": 379}, "minus_measured": {"longitudinal speed of sound": -0.33, "transverse speed of sound": -0.23, "Debye temperature": -49}}, {"method": "PBE+D3, from the elastic constants", "program": "our DFT code", "structure_from": "PBE+D3", "calculation": "Christoffel's equation for sound", "values": {"longitudinal speed of sound": 7.0, "transverse speed of sound": 3.66, "Debye temperature": 486}, "minus_measured": {"longitudinal speed of sound": 0.58, "transverse speed of sound": 0.54, "Debye temperature": 58}, "vCPU_hours": 0.028, "longest_run": "Our DFT code, PBE+D3 relaxation in a fixed cell for the elastic constants (1 atom, 29×29×29 k-mesh, 1 step): 13 s on 4 vCPUs (AMD EPYC)"}, {"method": "rev-vdW-DF2, from the elastic constants", "program": "VASP 6.6.1", "structure_from": "rev-vdW-DF2", "calculation": "Christoffel's equation for sound", "values": {"longitudinal speed of sound": 6.46, "transverse speed of sound": 3.21, "Debye temperature": 421}, "minus_measured": {"longitudinal speed of sound": 0.04, "transverse speed of sound": 0.09, "Debye temperature": -7}}, {"method": "revPBE+D3, from the elastic constants", "program": "our DFT code", "structure_from": "revPBE+D3", "calculation": "Christoffel's equation for sound", "values": {"longitudinal speed of sound": 7.3, "transverse speed of sound": 3.94, "Debye temperature": 525}, "minus_measured": {"longitudinal speed of sound": 0.88, "transverse speed of sound": 0.82, "Debye temperature": 97}, "vCPU_hours": 0.011, "longest_run": "Our DFT code, revPBE+D3 relaxation in a fixed cell for the elastic constants (1 atom, 29×29×29 k-mesh, 1 step): 5 s on 4 vCPUs (AMD EPYC)"}, {"method": "rVV10, from the elastic constants", "program": "VASP 6.6.1", "structure_from": "rVV10", "calculation": "Christoffel's equation for sound", "values": {"longitudinal speed of sound": 6.67, "transverse speed of sound": 3.42, "Debye temperature": 448}, "minus_measured": {"longitudinal speed of sound": 0.25, "transverse speed of sound": 0.3, "Debye temperature": 20}}, {"method": "vdW-DF-cx, from the elastic constants", "program": "VASP 6.6.1", "structure_from": "vdW-DF-cx", "calculation": "Christoffel's equation for sound", "values": {"longitudinal speed of sound": 6.7, "transverse speed of sound": 3.4, "Debye temperature": 446}, "minus_measured": {"longitudinal speed of sound": 0.28, "transverse speed of sound": 0.28, "Debye temperature": 18}}, {"method": "vdW-DF2, from the elastic constants", "program": "VASP 6.6.1", "structure_from": "vdW-DF2", "calculation": "Christoffel's equation for sound", "values": {"longitudinal speed of sound": 5.7, "transverse speed of sound": 2.71, "Debye temperature": 353}, "minus_measured": {"longitudinal speed of sound": -0.72, "transverse speed of sound": -0.41, "Debye temperature": -75}}, {"method": "vdW-DF3-opt2, from the elastic constants", "program": "VASP 6.6.1", "structure_from": "vdW-DF3-opt2", "calculation": "Christoffel's equation for sound", "values": {"longitudinal speed of sound": 6.47, "transverse speed of sound": 3.22, "Debye temperature": 423}, "minus_measured": {"longitudinal speed of sound": 0.05, "transverse speed of sound": 0.1, "Debye temperature": -5}}], "meta-GGAs": [{"method": "LAK, from the elastic constants", "program": "VASP 6.6.1", "structure_from": "LAK", "calculation": "Christoffel's equation for sound", "values": {"longitudinal speed of sound": 7.52, "transverse speed of sound": 4.08, "Debye temperature": 540}, "minus_measured": {"longitudinal speed of sound": 1.1, "transverse speed of sound": 0.96, "Debye temperature": 112}}, {"method": "MS2, from the elastic constants", "program": "VASP 6.6.1", "structure_from": "MS2", "calculation": "Christoffel's equation for sound", "values": {"longitudinal speed of sound": 6.61, "transverse speed of sound": 3.23, "Debye temperature": 428}, "minus_measured": {"longitudinal speed of sound": 0.19, "transverse speed of sound": 0.11, "Debye temperature": 0}}, {"method": "OFR2, from the elastic constants", "program": "VASP 6.6.1", "structure_from": "OFR2", "calculation": "Christoffel's equation for sound", "values": {"longitudinal speed of sound": 7.15, "transverse speed of sound": 3.8, "Debye temperature": 502}, "minus_measured": {"longitudinal speed of sound": 0.73, "transverse speed of sound": 0.68, "Debye temperature": 74}}, {"method": "revTPSS, from the elastic constants", "program": "VASP 6.6.1", "structure_from": "revTPSS", "calculation": "Christoffel's equation for sound", "values": {"longitudinal speed of sound": 6.99, "transverse speed of sound": 3.62, "Debye temperature": 478}, "minus_measured": {"longitudinal speed of sound": 0.57, "transverse speed of sound": 0.5, "Debye temperature": 50}}, {"method": "r²SCAN+D3, from the elastic constants", "program": "our DFT code", "structure_from": "r²SCAN+D3", "calculation": "Christoffel's equation for sound", "values": {"longitudinal speed of sound": 7.5, "transverse speed of sound": 4.07, "Debye temperature": 541}, "minus_measured": {"longitudinal speed of sound": 1.08, "transverse speed of sound": 0.95, "Debye temperature": 113}, "vCPU_hours": 0.04, "longest_run": "Our DFT code, r²SCAN+D3 relaxation in a fixed cell for the elastic constants (1 atom, 29×29×29 k-mesh, 1 step): 5 s on 16 vCPUs (AMD EPYC)"}, {"method": "r²SCAN+D4, from the elastic constants", "program": "our DFT code", "structure_from": "r²SCAN+D4", "calculation": "Christoffel's equation for sound", "values": {"longitudinal speed of sound": 7.46, "transverse speed of sound": 4.03, "Debye temperature": 534}, "minus_measured": {"longitudinal speed of sound": 1.04, "transverse speed of sound": 0.91, "Debye temperature": 106}, "vCPU_hours": 0.064, "longest_run": "Our DFT code, r²SCAN+D4 relaxation in a fixed cell for the elastic constants (1 atom, 29×29×29 k-mesh, 1 step): 9 s on 4 vCPUs (Intel Xeon)"}, {"method": "r²SCAN+rVV10, from the elastic constants", "program": "our DFT code", "structure_from": "r²SCAN+rVV10", "calculation": "Christoffel's equation for sound", "values": {"longitudinal speed of sound": 7.37, "transverse speed of sound": 3.96, "Debye temperature": 523}, "minus_measured": {"longitudinal speed of sound": 0.95, "transverse speed of sound": 0.84, "Debye temperature": 95}, "vCPU_hours": 0.076, "longest_run": "Our DFT code, r²SCAN+rVV10 relaxation in a fixed cell for the elastic constants (1 atom, 29×29×29 k-mesh, 1 step): 10 s on 16 vCPUs (AMD EPYC)"}, {"method": "r²SCAN, from the elastic constants", "program": "our DFT code", "structure_from": "r²SCAN", "calculation": "Christoffel's equation for sound", "values": {"longitudinal speed of sound": 7.33, "transverse speed of sound": 3.93, "Debye temperature": 519}, "minus_measured": {"longitudinal speed of sound": 0.91, "transverse speed of sound": 0.81, "Debye temperature": 91}, "vCPU_hours": 0.062, "longest_run": "Our DFT code, r²SCAN relaxation in a fixed cell for the elastic constants (1 atom, 29×29×29 k-mesh, 1 step): 9 s on 16 vCPUs (AMD EPYC)"}, {"method": "r²SCAN, from the elastic constants", "program": "VASP 6.6.1", "structure_from": "r²SCAN", "calculation": "Christoffel's equation for sound", "values": {"longitudinal speed of sound": 7.36, "transverse speed of sound": 3.95, "Debye temperature": 523}, "minus_measured": {"longitudinal speed of sound": 0.94, "transverse speed of sound": 0.83, "Debye temperature": 95}}, {"method": "SCAN, from the elastic constants", "program": "VASP 6.6.1", "structure_from": "SCAN", "calculation": "Christoffel's equation for sound", "values": {"longitudinal speed of sound": 6.28, "transverse speed of sound": 2.82, "Debye temperature": 376}, "minus_measured": {"longitudinal speed of sound": -0.14, "transverse speed of sound": -0.3, "Debye temperature": -52}}], "hybrid functionals": [{"method": "PBE0, from the polycrystal's moduli", "program": "our DFT code", "structure_from": "PBE0", "calculation": "small strains in a hybrid", "notes": ["Our DFT code strained the relaxed crystal in PBE0. Its stresses are corrected for a coarse k-mesh by runs of r²SCAN.", "With unscreened exchange a metal's shear constants may be further off."], "caution": "Some of these results are doubtful; see the notes after them.", "values": {"Debye temperature": 460}, "minus_measured": {"Debye temperature": 32}, "vCPU_hours": 0.4, "longest_run": "Our DFT code, PBE0 single point for the elastic constants (1 atom, 16×16×16 k-mesh): 24 s on 16 vCPUs (AMD EPYC)", "notes_on_the_results": {"notes": ["With 4,096 k-points on the coarse mesh in place of 2,744, the bulk and shear moduli are 86.8 and 38.3 GPa, and single strains' stiffnesses move by up to 25%."]}}, {"method": "r²SCAN0, from the polycrystal's moduli", "program": "our DFT code", "structure_from": "r²SCAN0", "calculation": "small strains in a hybrid", "notes": ["Our DFT code strained the relaxed crystal in r²SCAN0. Its stresses are corrected for a coarse k-mesh by runs of r²SCAN.", "With unscreened exchange a metal's shear constants may be further off."], "caution": "Some of these results are doubtful; see the notes after them.", "values": {"Debye temperature": 540}, "minus_measured": {"Debye temperature": 112}, "vCPU_hours": 0.64, "longest_run": "Our DFT code, r²SCAN0 relaxation in a fixed cell for the elastic constants (1 atom, 14×14×14 k-mesh, 1 step): 45 s on 16 vCPUs (AMD EPYC)", "notes_on_the_results": {"notes": ["With 4,096 k-points on the coarse mesh in place of 2,744, the bulk and shear moduli are 96.5 and 49.2 GPa, and single strains' stiffnesses move by up to 8%."]}}, {"method": "r²SCANh, from the polycrystal's moduli", "program": "our DFT code", "structure_from": "r²SCANh", "calculation": "small strains in a hybrid", "notes": ["Our DFT code strained the relaxed crystal in r²SCANh. Its stresses are corrected for a coarse k-mesh by runs of r²SCAN.", "With unscreened exchange a metal's shear constants may be further off."], "caution": "Some of these results are doubtful; see the notes after them.", "values": {"Debye temperature": 530}, "minus_measured": {"Debye temperature": 102}, "vCPU_hours": 0.69, "longest_run": "Our DFT code, r²SCANh single point for the elastic constants (1 atom, 16×16×16 k-mesh): 51 s on 16 vCPUs (AMD EPYC)", "notes_on_the_results": {"notes": ["With 4,096 k-points on the coarse mesh in place of 2,744, the bulk and shear moduli are 95.9 and 46.8 GPa, and single strains' stiffnesses move by up to 6%."]}}]}, "without_a_value": [{"methods": ["small strains in a hybrid, on B3LYP in our DFT code"], "why": "It ran, and gave no value of this that we count. Its report says: There are no reliable elastic constants in B3LYP. The stiffness against some strain depends too strongly on the k-mesh."}], "notes_on_the_results": {"notes_on_several_methods": [{"methods": ["HSE06+D3, from the polycrystal's moduli", "HSE06, from the polycrystal's moduli", "HSEsol, from the polycrystal's moduli", "PBE0, from the polycrystal's moduli", "r²SCAN0, from the polycrystal's moduli", "r²SCANh, from the polycrystal's moduli"], "note": "r²SCAN has next to no gap there, so that correction is rough."}]}}